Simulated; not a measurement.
{"formula": "SnS", "space_group": "Pnma", "property": "cell", "units": {"volume": "Å³ per atom", "a": "Å", "b": "Å", "c": "Å"}, "notes": ["The measured volume is a single paper's, mostly at room temperature, and other papers' can differ from it by 1 or 2%.", "A calculated cell leaves out zero-point and thermal expansion, unless its method names them.", "The starting structure is a measured one from the Crystallography Open Database, with 8 atoms in the primitive cell.", "A method without structure_from relaxed the crystal itself. Its time sums all of its runs on this crystal, with any search of magnetic orders. A method with structure_from starts from that ground state, whose runs its time leaves out, and so does one with relaxed_again_from, which then relaxes the crystal by its own method. Runs on elements and free atoms, which many crystals share, are mostly left out too. Machines differ, so like runs' times can differ severalfold. K-points are counted before symmetry."], "notes_on_several_methods": [{"methods": ["MACE-MPA-0 (a learned potential that was trained on PBE), at its own relaxed structure and not DFT's", "PET-MAD (a learned potential that was trained on r²SCAN), at its own relaxed structure and not DFT's", "PET-OMat (a learned potential that was trained on PBE), at its own relaxed structure and not DFT's", "PET-OMATPES (a learned potential that was trained on r²SCAN), at its own relaxed structure and not DFT's"], "note": "If its parts are held together only weakly, the volume can be far off, since the energy then changes little with the gaps between them and no potential has dispersion."}], "measured": [{"quantity": "volume", "value": 24.19, "conditions": "at an unlisted temperature", "source": "Zeitschrift für Kristallographie 148, 295, 1978; COD 8104281"}, {"quantity": "a", "value": 11.2, "conditions": "at an unlisted temperature", "source": "Zeitschrift für Kristallographie 148, 295, 1978; COD 8104281"}, {"quantity": "b", "value": 3.987, "conditions": "at an unlisted temperature", "source": "Zeitschrift für Kristallographie 148, 295, 1978; COD 8104281"}, {"quantity": "c", "value": 4.334, "conditions": "at an unlisted temperature", "source": "Zeitschrift für Kristallographie 148, 295, 1978; COD 8104281"}], "calculated": {"learned potentials": [{"method": "MACE-MPA-0 (a learned potential that was trained on PBE), at its own relaxed structure and not DFT's", "program": "UPET 0.3.1; MACE 0.3.16; ASE 3.30", "calculation": "a look by learned potentials", "values": {"volume": 26.12}, "minus_measured": {"volume": 1.93}, "vCPU_hours": 0.33, "longest_run": "The learned potentials MACE-MPA-0, PET-MAD, PET-OMat and PET-OMATPES, relaxation in each (32 atoms): 1.9 min on 4 vCPUs (AMD EPYC)", "time_is_shared_with": ["PET-MAD", "PET-OMATPES", "PET-OMat"]}, {"method": "PET-MAD (a learned potential that was trained on r²SCAN), at its own relaxed structure and not DFT's", "program": "UPET 0.3.1; MACE 0.3.16; ASE 3.30", "calculation": "a look by learned potentials", "values": {"volume": 25.32}, "minus_measured": {"volume": 1.13}, "vCPU_hours": 0.33, "longest_run": "The learned potentials MACE-MPA-0, PET-MAD, PET-OMat and PET-OMATPES, relaxation in each (32 atoms): 1.9 min on 4 vCPUs (AMD EPYC)", "time_is_shared_with": ["PET-OMATPES", "PET-OMat", "MACE-MPA-0"]}, {"method": "PET-OMat (a learned potential that was trained on PBE), at its own relaxed structure and not DFT's", "program": "UPET 0.3.1; MACE 0.3.16; ASE 3.30", "calculation": "a look by learned potentials", "values": {"volume": 25.65}, "minus_measured": {"volume": 1.46}, "vCPU_hours": 0.33, "longest_run": "The learned potentials MACE-MPA-0, PET-MAD, PET-OMat and PET-OMATPES, relaxation in each (32 atoms): 1.9 min on 4 vCPUs (AMD EPYC)", "time_is_shared_with": ["PET-MAD", "PET-OMATPES", "MACE-MPA-0"]}, {"method": "PET-OMATPES (a learned potential that was trained on r²SCAN), at its own relaxed structure and not DFT's", "program": "UPET 0.3.1; MACE 0.3.16; ASE 3.30", "calculation": "a look by learned potentials", "values": {"volume": 25.56}, "minus_measured": {"volume": 1.37}, "vCPU_hours": 0.33, "longest_run": "The learned potentials MACE-MPA-0, PET-MAD, PET-OMat and PET-OMATPES, relaxation in each (32 atoms): 1.9 min on 4 vCPUs (AMD EPYC)", "time_is_shared_with": ["PET-MAD", "PET-OMat", "MACE-MPA-0"]}], "the local density approximation": [{"method": "LDA", "program": "our DFT code", "values": {"volume": 22.7, "a": 10.973, "b": 3.952, "c": 4.188}, "minus_measured": {"volume": -1.49, "a": -0.227, "b": -0.035, "c": -0.146}, "volume_above_measured_percent": -6.2, "vCPU_hours": 0.19, "longest_run": "Our DFT code, LDA relaxation (8 atoms, 200 k-points, 8 steps): 74 s on 4 vCPUs (AMD EPYC)"}], "GGAs": [{"method": "AM05", "program": "VASP 6.6.1", "values": {"volume": 23.8, "a": 11.121, "b": 3.977, "c": 4.305}, "minus_measured": {"volume": -0.39, "a": -0.079, "b": -0.01, "c": -0.029}, "volume_above_measured_percent": -1.6}, {"method": "BLYP", "program": "our DFT code", "caution": "Some of these results are doubtful; see the notes after them.", "values": {"volume": 32.75, "a": 13.112, "b": 4.058, "c": 4.925}, "minus_measured": {"volume": 8.56, "a": 1.912, "b": 0.071, "c": 0.591}, "volume_above_measured_percent": 35.4, "vCPU_hours": 0.28, "longest_run": "Our DFT code, BLYP relaxation (8 atoms, 140 k-points, 10 steps): 95 s on 4 vCPUs (AMD EPYC)", "notes_on_the_results": {"notes": ["Its layers, chains or molecules are all but unbound in this functional, so its volume probably depends on where the relaxation stopped."]}}, {"method": "PBE", "program": "VASP 6.6.1", "values": {"volume": 25.63, "a": 11.412, "b": 4.016, "c": 4.475}, "minus_measured": {"volume": 1.44, "a": 0.212, "b": 0.029, "c": 0.141}, "volume_above_measured_percent": 6.0}, {"method": "PBE", "program": "our DFT code", "values": {"volume": 25.65, "a": 11.442, "b": 4.021, "c": 4.46}, "minus_measured": {"volume": 1.46, "a": 0.242, "b": 0.034, "c": 0.126}, "volume_above_measured_percent": 6.0, "vCPU_hours": 0.17, "longest_run": "Our DFT code, PBE relaxation (8 atoms, 196 k-points, 10 steps): 67 s on 4 vCPUs (Intel Xeon)"}, {"method": "PBEsol", "program": "our DFT code", "values": {"volume": 23.41, "a": 11.092, "b": 3.983, "c": 4.238}, "minus_measured": {"volume": -0.78, "a": -0.108, "b": -0.004, "c": -0.096}, "volume_above_measured_percent": -3.2, "vCPU_hours": 0.24, "longest_run": "Our DFT code, PBEsol relaxation (8 atoms, 200 k-points, 9 steps): 84 s on 4 vCPUs (AMD EPYC)"}, {"method": "PBEsol", "program": "VASP 6.6.1", "values": {"volume": 23.41, "a": 11.074, "b": 3.98, "c": 4.25}, "minus_measured": {"volume": -0.78, "a": -0.126, "b": -0.007, "c": -0.084}, "volume_above_measured_percent": -3.2}, {"method": "revPBE", "program": "our DFT code", "values": {"volume": 27.46, "a": 11.787, "b": 4.028, "c": 4.626}, "minus_measured": {"volume": 3.27, "a": 0.587, "b": 0.041, "c": 0.292}, "volume_above_measured_percent": 13.5, "vCPU_hours": 0.2, "longest_run": "Our DFT code, revPBE relaxation (8 atoms, 168 k-points, 8 steps): 70 s on 4 vCPUs (AMD EPYC)"}, {"method": "RPBE", "program": "our DFT code", "caution": "Some of these results are doubtful; see the notes after them.", "values": {"volume": 29.1, "a": 12.23, "b": 4.024, "c": 4.729}, "minus_measured": {"volume": 4.91, "a": 1.03, "b": 0.037, "c": 0.395}, "volume_above_measured_percent": 20.3, "vCPU_hours": 0.29, "longest_run": "Our DFT code, RPBE relaxation (8 atoms, 168 k-points, 11 steps): 1.7 min on 4 vCPUs (AMD EPYC)", "notes_on_the_results": {"notes": ["Its layers, chains or molecules are all but unbound in this functional, so its volume probably depends on where the relaxation stopped."]}}], "GGAs with dispersion forces": [{"method": "BEEF-vdW", "program": "VASP 6.6.1", "values": {"volume": 27.11, "a": 11.721, "b": 4.036, "c": 4.585}, "minus_measured": {"volume": 2.92, "a": 0.521, "b": 0.049, "c": 0.251}, "volume_above_measured_percent": 12.1}, {"method": "optB86b-vdW", "program": "VASP 6.6.1", "values": {"volume": 24.39, "a": 11.254, "b": 4.012, "c": 4.322}, "minus_measured": {"volume": 0.2, "a": 0.054, "b": 0.025, "c": -0.012}, "volume_above_measured_percent": 0.8}, {"method": "optB88-vdW", "program": "VASP 6.6.1", "values": {"volume": 25.35, "a": 11.405, "b": 4.029, "c": 4.412}, "minus_measured": {"volume": 1.16, "a": 0.205, "b": 0.042, "c": 0.078}, "volume_above_measured_percent": 4.8}, {"method": "PBE+D3", "program": "our DFT code", "values": {"volume": 23.76, "a": 11.148, "b": 3.999, "c": 4.264}, "minus_measured": {"volume": -0.43, "a": -0.052, "b": 0.012, "c": -0.07}, "volume_above_measured_percent": -1.8, "vCPU_hours": 0.18, "longest_run": "Our DFT code, PBE+D3 relaxation (8 atoms, 200 k-points, 8 steps): 59 s on 4 vCPUs (Intel Xeon)"}, {"method": "rev-vdW-DF2", "program": "VASP 6.6.1", "values": {"volume": 24.61, "a": 11.291, "b": 4.018, "c": 4.341}, "minus_measured": {"volume": 0.42, "a": 0.091, "b": 0.031, "c": 0.007}, "volume_above_measured_percent": 1.7}, {"method": "revPBE+D3", "program": "our DFT code", "values": {"volume": 23.15, "a": 11.063, "b": 3.986, "c": 4.2}, "minus_measured": {"volume": -1.04, "a": -0.137, "b": -0.001, "c": -0.134}, "volume_above_measured_percent": -4.3, "vCPU_hours": 0.25, "longest_run": "Our DFT code, revPBE+D3 relaxation (8 atoms, 200 k-points, 9 steps): 85 s on 4 vCPUs (AMD EPYC)"}, {"method": "rVV10", "program": "VASP 6.6.1", "values": {"volume": 25.89, "a": 11.468, "b": 4.06, "c": 4.448}, "minus_measured": {"volume": 1.7, "a": 0.268, "b": 0.073, "c": 0.114}, "volume_above_measured_percent": 7.0}, {"method": "vdW-DF-cx", "program": "VASP 6.6.1", "values": {"volume": 23.68, "a": 11.142, "b": 3.998, "c": 4.253}, "minus_measured": {"volume": -0.51, "a": -0.058, "b": 0.011, "c": -0.081}, "volume_above_measured_percent": -2.1}, {"method": "vdW-DF2", "program": "VASP 6.6.1", "values": {"volume": 29.64, "a": 12.113, "b": 4.129, "c": 4.741}, "minus_measured": {"volume": 5.45, "a": 0.913, "b": 0.142, "c": 0.407}, "volume_above_measured_percent": 22.5}, {"method": "vdW-DF3-opt2", "program": "VASP 6.6.1", "values": {"volume": 24.41, "a": 11.255, "b": 4.013, "c": 4.323}, "minus_measured": {"volume": 0.22, "a": 0.055, "b": 0.026, "c": -0.011}, "volume_above_measured_percent": 0.9}], "meta-GGAs": [{"method": "LAK", "program": "VASP 6.6.1", "values": {"volume": 28.71, "a": 11.955, "b": 3.992, "c": 4.813}, "minus_measured": {"volume": 4.52, "a": 0.755, "b": 0.005, "c": 0.479}, "volume_above_measured_percent": 18.7}, {"method": "MS2", "program": "VASP 6.6.1", "values": {"volume": 24.09, "a": 11.083, "b": 3.96, "c": 4.391}, "minus_measured": {"volume": -0.1, "a": -0.117, "b": -0.027, "c": 0.057}, "volume_above_measured_percent": -0.4}, {"method": "OFR2", "program": "VASP 6.6.1", "values": {"volume": 24.11, "a": 11.113, "b": 3.955, "c": 4.389}, "minus_measured": {"volume": -0.08, "a": -0.087, "b": -0.032, "c": 0.055}, "volume_above_measured_percent": -0.3}, {"method": "r²SCAN", "program": "our DFT code", "values": {"volume": 25.53, "a": 11.335, "b": 3.954, "c": 4.557}, "minus_measured": {"volume": 1.34, "a": 0.135, "b": -0.033, "c": 0.223}, "volume_above_measured_percent": 5.5, "vCPU_hours": 0.36, "longest_run": "Our DFT code, r²SCAN relaxation (8 atoms, 50 k-points, 9 steps): 57 s on 4 vCPUs (AMD EPYC)"}, {"method": "r²SCAN", "program": "VASP 6.6.1", "values": {"volume": 25.56, "a": 11.337, "b": 3.96, "c": 4.554}, "minus_measured": {"volume": 1.37, "a": 0.137, "b": -0.027, "c": 0.22}, "volume_above_measured_percent": 5.6}, {"method": "r²SCAN", "program": "ABINIT 10.8.3", "values": {"volume": 25.53, "a": 11.335, "b": 3.957, "c": 4.553}, "minus_measured": {"volume": 1.34, "a": 0.135, "b": -0.03, "c": 0.219}, "volume_above_measured_percent": 5.5}, {"method": "r²SCAN+D3", "program": "our DFT code", "values": {"volume": 24.57, "a": 11.165, "b": 3.949, "c": 4.458}, "minus_measured": {"volume": 0.38, "a": -0.035, "b": -0.038, "c": 0.124}, "volume_above_measured_percent": 1.6, "vCPU_hours": 0.32, "longest_run": "Our DFT code, r²SCAN+D3 relaxation (8 atoms, 50 k-points, 10 steps): 79 s on 4 vCPUs (AMD EPYC)"}, {"method": "r²SCAN+rVV10", "program": "our DFT code", "values": {"volume": 24.56, "a": 11.177, "b": 3.956, "c": 4.444}, "minus_measured": {"volume": 0.37, "a": -0.023, "b": -0.031, "c": 0.11}, "volume_above_measured_percent": 1.5, "vCPU_hours": 0.38, "longest_run": "Our DFT code, r²SCAN+rVV10 relaxation (8 atoms, 50 k-points, 11 steps): 76 s on 4 vCPUs (AMD EPYC)"}, {"method": "SCAN", "program": "VASP 6.6.1", "values": {"volume": 25.16, "a": 11.227, "b": 3.941, "c": 4.549}, "minus_measured": {"volume": 0.97, "a": 0.027, "b": -0.046, "c": 0.215}, "volume_above_measured_percent": 4.0}], "hybrid functionals": [{"method": "B3LYP", "program": "our DFT code", "caution": "Some of these results are doubtful; see the notes after them.", "values": {"volume": 30.69, "a": 12.592, "b": 3.986, "c": 4.891}, "minus_measured": {"volume": 6.5, "a": 1.392, "b": -0.001, "c": 0.557}, "volume_above_measured_percent": 26.9, "vCPU_hours": 2.5, "longest_run": "Our DFT code, B3LYP relaxation (8 atoms, 24 k-points, 11 steps): 6.4 min on 16 vCPUs (AMD EPYC)", "notes_on_the_results": {"notes": ["Its layers, chains or molecules are all but unbound in this functional, so its volume probably depends on where the relaxation stopped."]}}, {"method": "HSE06", "program": "our DFT code", "values": {"volume": 25.14, "a": 11.37, "b": 3.981, "c": 4.442}, "minus_measured": {"volume": 0.95, "a": 0.17, "b": -0.006, "c": 0.108}, "volume_above_measured_percent": 3.9, "vCPU_hours": 1.5, "longest_run": "Our DFT code, HSE06 relaxation (8 atoms, 24 k-points, 8 steps): 2.4 min on 16 vCPUs (AMD EPYC)"}, {"method": "HSE06", "program": "VASP 6.6.1", "values": {"volume": 25.27, "a": 11.372, "b": 3.957, "c": 4.493}, "minus_measured": {"volume": 1.08, "a": 0.172, "b": -0.03, "c": 0.159}, "volume_above_measured_percent": 4.5}, {"method": "HSE06+D3", "program": "our DFT code", "values": {"volume": 23.06, "a": 10.962, "b": 3.937, "c": 4.273}, "minus_measured": {"volume": -1.13, "a": -0.238, "b": -0.05, "c": -0.061}, "volume_above_measured_percent": -4.7, "vCPU_hours": 2.2, "longest_run": "Our DFT code, HSE06+D3 relaxation (8 atoms, 36 k-points, 8 steps): 3.2 min on 16 vCPUs (Intel Xeon)"}, {"method": "HSEsol", "program": "our DFT code", "values": {"volume": 23.74, "a": 11.064, "b": 3.941, "c": 4.356}, "minus_measured": {"volume": -0.45, "a": -0.136, "b": -0.046, "c": 0.022}, "volume_above_measured_percent": -1.9, "vCPU_hours": 3.6, "longest_run": "Our DFT code, HSEsol relaxation (8 atoms, 24 k-points, 9 steps): 4.7 min on 16 vCPUs (AMD EPYC)"}, {"method": "PBE0", "program": "our DFT code", "values": {"volume": 25.28, "a": 11.392, "b": 3.975, "c": 4.466}, "minus_measured": {"volume": 1.09, "a": 0.192, "b": -0.012, "c": 0.132}, "volume_above_measured_percent": 4.5, "vCPU_hours": 1.9, "longest_run": "Our DFT code, PBE0 relaxation (8 atoms, 24 k-points, 8 steps): 4.2 min on 16 vCPUs (AMD EPYC)"}, {"method": "r²SCAN0", "program": "our DFT code", "values": {"volume": 25.57, "a": 11.413, "b": 3.931, "c": 4.56}, "minus_measured": {"volume": 1.38, "a": 0.213, "b": -0.056, "c": 0.226}, "volume_above_measured_percent": 5.7, "vCPU_hours": 1.8, "longest_run": "Our DFT code, r²SCAN0 relaxation (8 atoms, 24 k-points, 8 steps): 3.7 min on 16 vCPUs (AMD EPYC)"}, {"method": "r²SCANh", "program": "our DFT code", "values": {"volume": 25.52, "a": 11.385, "b": 3.954, "c": 4.536}, "minus_measured": {"volume": 1.33, "a": 0.185, "b": -0.033, "c": 0.202}, "volume_above_measured_percent": 5.5, "vCPU_hours": 1.7, "longest_run": "Our DFT code, r²SCANh relaxation (8 atoms, 24 k-points, 7 steps): 3.5 min on 16 vCPUs (AMD EPYC)"}]}, "without_a_value": [{"methods": ["revTPSS in VASP"], "why": "Our set-up doesn't run it."}, {"methods": ["r²SCAN-L in VASP"], "why": "Our set-up doesn't run it."}]}